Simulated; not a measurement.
{"formula": "ScF3", "space_group": "Pm-3m", "property": "formation and cohesive energy", "units": {"formation energy": "eV per atom", "cohesive energy": "eV per atom"}, "notes": ["A measured enthalpy of formation is usually for about 298 K, and from the elements in their standard states. It includes zero-point motion and the heat that the compound and its elements take up from 0 K, which a calculated formation energy leaves out.", "The measured volume is a single paper's, mostly at room temperature, and other papers' can differ from it by 1 or 2%.", "The starting structure is a measured one from the Crystallography Open Database, with 4 atoms in the primitive cell.", "A method without structure_from relaxed the crystal itself. Its time sums all of its runs on this crystal, with any search of magnetic orders. A method with structure_from starts from that ground state, whose runs its time leaves out, and so does one with relaxed_again_from, which then relaxes the crystal by its own method. Runs on elements and free atoms, which many crystals share, are mostly left out too. Machines differ, so like runs' times can differ severalfold. K-points are counted before symmetry."], "measured": [{"quantity": "enthalpy of formation", "value": -4.221, "conditions": "give or take 0.021, at 298 K, by fluorine calorimetry, taken here to be of the form with space group Pm-3m", "source": "quoted by Nikitin et al., 2023"}, {"quantity": "cohesive energy", "value": 5.82, "conditions": "as an enthalpy, which we made from the first enthalpy of formation above and the elements' measured enthalpies of atomisation at 298 K", "source": "for the elements, McBride et al., NASA Glenn Coefficients for Calculating Thermodynamic Properties of Individual Species, 2002; Cox et al., CODATA Key Values for Thermodynamics, 1989", "remark": "Vibrations, and the free atoms' spin–orbit coupling, usually put such a value below the cohesive energy that is calculated without them, most of all with light or with heavy elements."}], "calculated": {"the local density approximation": [{"method": "LDA", "program": "our DFT code", "notes": ["Its PAW files were made for PBE, and in tests two programs' LDA formation energies typically differed by 0.01 eV per atom, and by 0.02 in oxides."], "values": {"formation energy": -4.174}, "minus_measured": {"formation energy": 0.047}, "volume_above_measured_percent": -2.9, "vCPU_hours": 0.0067, "longest_run": "Our DFT code, LDA relaxation (4 atoms, 128 k-points, 4 steps): 2 s on 4 vCPUs (Intel Xeon)"}], "GGAs": [{"method": "BLYP", "program": "our DFT code", "values": {"formation energy": -4.123}, "minus_measured": {"formation energy": 0.098}, "volume_above_measured_percent": 5.8, "vCPU_hours": 0.0078, "longest_run": "Our DFT code, BLYP relaxation (4 atoms, 128 k-points, 5 steps): 3 s on 4 vCPUs (Intel Xeon)"}, {"method": "PBE", "program": "our DFT code", "values": {"formation energy": -3.966}, "minus_measured": {"formation energy": 0.255}, "volume_above_measured_percent": 3.9, "vCPU_hours": 0.0078, "longest_run": "Our DFT code, PBE relaxation (4 atoms, 128 k-points, 5 steps): 3 s on 4 vCPUs (Intel Xeon)"}, {"method": "PBEsol", "program": "our DFT code", "values": {"formation energy": -3.971}, "minus_measured": {"formation energy": 0.25}, "volume_above_measured_percent": 0.6, "vCPU_hours": 0.0078, "longest_run": "Our DFT code, PBEsol single point (4 atoms, 128 k-points, spin-polarised): 2 s on 4 vCPUs (Intel Xeon)"}, {"method": "revPBE", "program": "our DFT code", "values": {"formation energy": -3.867}, "minus_measured": {"formation energy": 0.354}, "volume_above_measured_percent": 6.5, "vCPU_hours": 0.0089, "longest_run": "Our DFT code, revPBE relaxation (4 atoms, 128 k-points, 5 steps): 3 s on 4 vCPUs (Intel Xeon)", "notes_on_the_results": {"notes": ["Its formation energy is from hcp Sc (space group P6_3/mmc, ferromagnetic in revPBE, unlike the real metal) and F₂ molecules."]}}, {"method": "RPBE", "program": "our DFT code", "notes": ["Its formation energy is from hcp Sc (space group P6_3/mmc, ferromagnetic in RPBE, unlike the real metal) and F₂ molecules."], "values": {"formation energy": -3.879}, "minus_measured": {"formation energy": 0.342}, "volume_above_measured_percent": 7.2, "vCPU_hours": 0.0089, "longest_run": "Our DFT code, RPBE relaxation (4 atoms, 128 k-points, 5 steps): 3 s on 4 vCPUs (Intel Xeon)"}], "GGAs with dispersion forces": [{"method": "BEEF-vdW", "program": "VASP 6.6.1", "values": {"formation energy": -4.098}, "minus_measured": {"formation energy": 0.123}, "volume_above_measured_percent": 5.5, "notes_on_the_results": {"notes": ["Its formation energy is from hcp Sc (space group P6_3/mmc, ferromagnetic in BEEF-vdW, unlike the real metal) and F₂ molecules."]}}, {"method": "optB86b-vdW", "program": "VASP 6.6.1", "values": {"formation energy": -4.076}, "minus_measured": {"formation energy": 0.145}, "volume_above_measured_percent": 2.1}, {"method": "optB88-vdW", "program": "VASP 6.6.1", "values": {"formation energy": -4.153}, "minus_measured": {"formation energy": 0.068}, "volume_above_measured_percent": 2.3}, {"method": "PBE+D3", "program": "our DFT code", "values": {"formation energy": -3.956}, "minus_measured": {"formation energy": 0.265}, "volume_above_measured_percent": 2.8, "vCPU_hours": 0.01, "longest_run": "Our DFT code, PBE+D3 single point (4 atoms, 128 k-points, spin-polarised): 2 s on 4 vCPUs (Intel Xeon)"}, {"method": "rev-vdW-DF2", "program": "VASP 6.6.1", "values": {"formation energy": -4.07}, "minus_measured": {"formation energy": 0.151}, "volume_above_measured_percent": 2.4}, {"method": "revPBE+D3", "program": "our DFT code", "values": {"formation energy": -3.853}, "minus_measured": {"formation energy": 0.368}, "volume_above_measured_percent": 4.2, "vCPU_hours": 0.01, "longest_run": "Our DFT code, revPBE+D3 relaxation (4 atoms, 128 k-points, 5 steps): 3 s on 4 vCPUs (Intel Xeon)"}, {"method": "rVV10", "program": "VASP 6.6.1", "values": {"formation energy": -4.088}, "minus_measured": {"formation energy": 0.133}, "volume_above_measured_percent": 3.8}, {"method": "vdW-DF-cx", "program": "VASP 6.6.1", "values": {"formation energy": -4.018}, "minus_measured": {"formation energy": 0.203}, "volume_above_measured_percent": 1.8}, {"method": "vdW-DF2", "program": "VASP 6.6.1", "values": {"formation energy": -4.256}, "minus_measured": {"formation energy": -0.035}, "volume_above_measured_percent": 6.3}, {"method": "vdW-DF3-opt2", "program": "VASP 6.6.1", "values": {"formation energy": -4.095}, "minus_measured": {"formation energy": 0.126}, "volume_above_measured_percent": 1.8}], "meta-GGAs": [{"method": "LAK", "program": "VASP 6.6.1", "notes": ["Its formation energy is from hcp Sc (space group P6_3/mmc, ferromagnetic in LAK, unlike the real metal) and F₂ molecules."], "values": {"formation energy": -4.342}, "minus_measured": {"formation energy": -0.121}, "volume_above_measured_percent": 2.2}, {"method": "MS2", "program": "VASP 6.6.1", "values": {"formation energy": -3.97}, "minus_measured": {"formation energy": 0.251}, "volume_above_measured_percent": 1.6, "notes_on_the_results": {"notes": ["Its formation energy is from hcp Sc (space group P6_3/mmc, ferromagnetic in MS2, unlike the real metal) and F₂ molecules."]}}, {"method": "revTPSS", "program": "VASP 6.6.1", "notes": ["In our tests this functional took one or more elements, which it isn't run on, to energies that seem too low by over 0.1 eV per atom. A compound could do the same."], "values": {"formation energy": -3.937}, "minus_measured": {"formation energy": 0.284}, "volume_above_measured_percent": 3.1}, {"method": "r²SCAN", "program": "our DFT code", "notes": ["Its formation energy is from hcp Sc (space group P6_3/mmc, ferromagnetic in r²SCAN, unlike the real metal; the moments lower it by about 40 meV per atom) and F₂ molecules."], "values": {"formation energy": -4.256, "cohesive energy": 5.92}, "minus_measured": {"formation energy": -0.035, "cohesive energy": 0.1}, "volume_above_measured_percent": 1.4, "vCPU_hours": 0.016, "longest_run": "Our DFT code, r²SCAN single point (4 atoms, 128 k-points, spin-polarised): 4 s on 4 vCPUs (Intel Xeon)"}, {"method": "r²SCAN", "program": "VASP 6.6.1", "notes": ["Its formation energy is from hcp Sc (space group P6_3/mmc, ferromagnetic in r²SCAN, unlike the real metal; the moments lower it by about 40 meV per atom) and F₂ molecules."], "values": {"formation energy": -4.271, "cohesive energy": 5.9}, "minus_measured": {"formation energy": -0.05, "cohesive energy": 0.08}, "volume_above_measured_percent": 1.2}, {"method": "r²SCAN+D3", "program": "our DFT code", "notes": ["Its formation energy is from hcp Sc (space group P6_3/mmc, ferromagnetic in r²SCAN+D3, unlike the real metal; the moments lower it by about 40 meV per atom) and F₂ molecules."], "values": {"formation energy": -4.256}, "minus_measured": {"formation energy": -0.035}, "volume_above_measured_percent": 0.9, "vCPU_hours": 0.011, "longest_run": "Our DFT code, r²SCAN+D3 single point (4 atoms, 128 k-points, spin-polarised): 3 s on 4 vCPUs (Intel Xeon)"}, {"method": "r²SCAN+D4", "program": "our DFT code", "notes": ["Its formation energy is from hcp Sc (space group P6_3/mmc, ferromagnetic in r²SCAN+D4, unlike the real metal; the moments lower it by about 40 meV per atom) and F₂ molecules."], "values": {"formation energy": -4.275}, "minus_measured": {"formation energy": -0.054}, "volume_above_measured_percent": 0.9, "vCPU_hours": 0.012, "longest_run": "Our DFT code, r²SCAN+D4 single point (4 atoms, 128 k-points, spin-polarised): 3 s on 4 vCPUs (Intel Xeon)"}, {"method": "r²SCAN+rVV10", "program": "our DFT code", "notes": ["Its formation energy is from hcp Sc (space group P6_3/mmc, ferromagnetic in r²SCAN+rVV10, unlike the real metal; the moments lower it by about 40 meV per atom) and F₂ molecules."], "values": {"formation energy": -4.271, "cohesive energy": 5.99}, "minus_measured": {"formation energy": -0.05, "cohesive energy": 0.17}, "volume_above_measured_percent": 0.7, "vCPU_hours": 0.018, "longest_run": "Our DFT code, r²SCAN+rVV10 relaxation (4 atoms, 128 k-points, 4 steps): 6 s on 4 vCPUs (Intel Xeon)"}, {"method": "SCAN", "program": "VASP 6.6.1", "notes": ["Its formation energy is from hcp Sc (space group P6_3/mmc, ferromagnetic in SCAN, unlike the real metal) and F₂ molecules."], "values": {"formation energy": -4.284}, "minus_measured": {"formation energy": -0.063}, "volume_above_measured_percent": 0.5}], "hybrid functionals": [{"method": "B3LYP", "program": "our DFT code", "values": {"formation energy": -4.356}, "minus_measured": {"formation energy": -0.135}, "volume_above_measured_percent": 3.2, "vCPU_hours": 0.09, "longest_run": "Our DFT code, B3LYP relaxation (4 atoms, 54 k-points, 4 steps): 11 s on 16 vCPUs (Intel Xeon)", "notes_on_the_results": {"notes": ["Its formation energy is from hcp Sc (space group P6_3/mmc, ferromagnetic in the lowest state that our search found in B3LYP, unlike the real metal) and F₂ molecules."]}}, {"method": "HSE06", "program": "our DFT code", "notes": ["Its formation energy is from hcp Sc (space group P6_3/mmc, ferromagnetic in the lowest state that our search found in HSE06, unlike the real metal; the moments lower it by about 60 meV per atom) and F₂ molecules."], "values": {"formation energy": -4.195}, "minus_measured": {"formation energy": 0.026}, "volume_above_measured_percent": 1.6, "vCPU_hours": 0.18, "longest_run": "Our DFT code, HSE06 relaxation (4 atoms, 54 k-points, 3 steps): 29 s on 16 vCPUs (AMD EPYC)"}, {"method": "HSE06+D3", "program": "our DFT code", "values": {"formation energy": -4.164}, "minus_measured": {"formation energy": 0.057}, "volume_above_measured_percent": 0.4, "vCPU_hours": 0.18, "longest_run": "Our DFT code, HSE06+D3 relaxation (4 atoms, 54 k-points, 4 steps): 24 s on 16 vCPUs (AMD EPYC)", "notes_on_the_results": {"notes": ["Its formation energy is from hcp Sc (space group P6_3/mmc, ferromagnetic in the lowest state that our search found in HSE06+D3, unlike the real metal; the moments lower it by about 60 meV per atom) and F₂ molecules."]}}, {"method": "HSEsol", "program": "our DFT code", "notes": ["Its formation energy is from hcp Sc (space group P6_3/mmc, ferromagnetic in the lowest state that our search found in HSEsol, unlike the real metal) and F₂ molecules."], "values": {"formation energy": -4.216}, "minus_measured": {"formation energy": 0.005}, "volume_above_measured_percent": -0.7, "vCPU_hours": 0.081, "longest_run": "Our DFT code, HSEsol relaxation (4 atoms, 54 k-points, 4 steps): 8 s on 16 vCPUs (AMD EPYC)"}, {"method": "PBE0", "program": "our DFT code", "notes": ["Its formation energy is from hcp Sc (space group P6_3/mmc, ferromagnetic in the lowest state that our search found in PBE0, unlike the real metal) and F₂ molecules."], "values": {"formation energy": -4.204}, "minus_measured": {"formation energy": 0.017}, "volume_above_measured_percent": 1.6, "vCPU_hours": 0.069, "longest_run": "Our DFT code, PBE0 single point with band energies (4 atoms, 5×5×5 k-mesh, bands at 1 k-point): 6 s on 16 vCPUs (Intel Xeon)"}, {"method": "r²SCAN0", "program": "our DFT code", "values": {"formation energy": -4.41}, "minus_measured": {"formation energy": -0.189}, "volume_above_measured_percent": 0.3, "vCPU_hours": 0.078, "longest_run": "Our DFT code, r²SCAN0 relaxation (4 atoms, 54 k-points, 4 steps): 9 s on 16 vCPUs (Intel Xeon)", "notes_on_the_results": {"notes": ["Its formation energy is from hcp Sc (space group P6_3/mmc, ferromagnetic in the lowest state that our search found in r²SCAN0, unlike the real metal) and F₂ molecules."]}}, {"method": "r²SCANh", "program": "our DFT code", "values": {"formation energy": -4.319}, "minus_measured": {"formation energy": -0.098}, "volume_above_measured_percent": 0.9, "vCPU_hours": 0.059, "longest_run": "Our DFT code, r²SCANh relaxation (4 atoms, 54 k-points, 4 steps): 5 s on 16 vCPUs (AMD EPYC)", "notes_on_the_results": {"notes": ["Its formation energy is from hcp Sc (space group P6_3/mmc, ferromagnetic in the lowest state that our search found in r²SCANh, unlike the real metal; the moments lower it by about 75 meV per atom) and F₂ molecules."]}}]}, "without_a_value": [{"methods": ["AM05 in VASP"], "why": "It ran, and gave no value of this that we count. Its report says: Elemental F couldn't be calculated in AM05, so there is no formation energy."}, {"methods": ["OFR2 in VASP"], "why": "Our set-up doesn't run it."}]}